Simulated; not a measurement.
{"formula": "Sb2S3", "space_group": "Pnma", "property": "cell", "units": {"volume": "Å³ per atom", "a": "Å", "b": "Å", "c": "Å"}, "notes": ["The measured volume is a single paper's, mostly at room temperature, and other papers' can differ from it by 1 or 2%.", "A calculated cell leaves out zero-point and thermal expansion, unless its method names them.", "The starting structure is a measured one from the Crystallography Open Database, with 20 atoms in the primitive cell.", "A method without structure_from relaxed the crystal itself. Its time sums all of its runs on this crystal, with any search of magnetic orders. A method with structure_from starts from that ground state, whose runs its time leaves out, and so does one with relaxed_again_from, which then relaxes the crystal by its own method. Runs on elements and free atoms, which many crystals share, are mostly left out too. Machines differ, so like runs' times can differ severalfold. K-points are counted before symmetry."], "notes_on_several_methods": [{"methods": ["MACE-MPA-0 (a learned potential that was trained on PBE), at its own relaxed structure and not DFT's", "PET-MAD (a learned potential that was trained on r²SCAN), at its own relaxed structure and not DFT's", "PET-OMat (a learned potential that was trained on PBE), at its own relaxed structure and not DFT's", "PET-OMATPES (a learned potential that was trained on r²SCAN), at its own relaxed structure and not DFT's"], "note": "If its parts are held together only weakly, the volume can be far off, since the energy then changes little with the gaps between them and no potential has dispersion."}], "caution": "Some of these results are doubtful; see the notes after them.", "measured": [{"quantity": "volume", "value": 24.38, "conditions": "at 293 K", "source": "Kyono et al., Physics and Chemistry of Minerals, 2002; COD 9007051"}, {"quantity": "a", "value": 11.314, "conditions": "at 293 K", "source": "Kyono et al., Physics and Chemistry of Minerals, 2002; COD 9007051"}, {"quantity": "b", "value": 3.837, "conditions": "at 293 K", "source": "Kyono et al., Physics and Chemistry of Minerals, 2002; COD 9007051"}, {"quantity": "c", "value": 11.234, "conditions": "at 293 K", "source": "Kyono et al., Physics and Chemistry of Minerals, 2002; COD 9007051"}], "calculated": {"learned potentials": [{"method": "MACE-MPA-0 (a learned potential that was trained on PBE), at its own relaxed structure and not DFT's", "program": "UPET 0.3.1; MACE 0.3.16; ASE 3.30", "calculation": "a look by learned potentials", "values": {"volume": 27.36}, "minus_measured": {"volume": 2.98}, "vCPU_hours": 0.85, "longest_run": "The learned potentials MACE-MPA-0, PET-MAD, PET-OMat and PET-OMATPES, relaxation in each (32 atoms): 1.9 min on 4 vCPUs (AMD EPYC)", "time_is_shared_with": ["PET-MAD", "PET-OMATPES", "PET-OMat"]}, {"method": "PET-MAD (a learned potential that was trained on r²SCAN), at its own relaxed structure and not DFT's", "program": "UPET 0.3.1; MACE 0.3.16; ASE 3.30", "calculation": "a look by learned potentials", "values": {"volume": 26.05}, "minus_measured": {"volume": 1.67}, "vCPU_hours": 0.85, "longest_run": "The learned potentials MACE-MPA-0, PET-MAD, PET-OMat and PET-OMATPES, relaxation in each (32 atoms): 1.9 min on 4 vCPUs (AMD EPYC)", "time_is_shared_with": ["PET-OMATPES", "PET-OMat", "MACE-MPA-0"]}, {"method": "PET-OMat (a learned potential that was trained on PBE), at its own relaxed structure and not DFT's", "program": "UPET 0.3.1; MACE 0.3.16; ASE 3.30", "calculation": "a look by learned potentials", "values": {"volume": 26.28}, "minus_measured": {"volume": 1.9}, "vCPU_hours": 0.85, "longest_run": "The learned potentials MACE-MPA-0, PET-MAD, PET-OMat and PET-OMATPES, relaxation in each (32 atoms): 1.9 min on 4 vCPUs (AMD EPYC)", "time_is_shared_with": ["PET-MAD", "PET-OMATPES", "MACE-MPA-0"]}, {"method": "PET-OMATPES (a learned potential that was trained on r²SCAN), at its own relaxed structure and not DFT's", "program": "UPET 0.3.1; MACE 0.3.16; ASE 3.30", "calculation": "a look by learned potentials", "values": {"volume": 25.77}, "minus_measured": {"volume": 1.39}, "vCPU_hours": 0.85, "longest_run": "The learned potentials MACE-MPA-0, PET-MAD, PET-OMat and PET-OMATPES, relaxation in each (32 atoms): 1.9 min on 4 vCPUs (AMD EPYC)", "time_is_shared_with": ["PET-MAD", "PET-OMat", "MACE-MPA-0"]}], "the local density approximation": [{"method": "LDA", "program": "our DFT code", "values": {"volume": 22.71, "a": 11.032, "b": 3.811, "c": 10.801}, "minus_measured": {"volume": -1.67, "a": -0.282, "b": -0.026, "c": -0.433}, "volume_above_measured_percent": -6.9, "vCPU_hours": 0.34, "longest_run": "Our DFT code, LDA relaxation (20 atoms, 20 k-points, 13 steps): 92 s on 4 vCPUs (Intel Xeon)"}], "GGAs": [{"method": "AM05", "program": "VASP 6.6.1", "values": {"volume": 24.72, "a": 11.716, "b": 3.826, "c": 11.028}, "minus_measured": {"volume": 0.34, "a": 0.402, "b": -0.011, "c": -0.206}, "volume_above_measured_percent": 1.4}, {"method": "BLYP", "program": "our DFT code", "caution": "Some of these results are doubtful; see the notes after them.", "values": {"volume": 33.2, "a": 14.293, "b": 3.951, "c": 11.759}, "minus_measured": {"volume": 8.82, "a": 2.979, "b": 0.114, "c": 0.525}, "volume_above_measured_percent": 36.2, "vCPU_hours": 0.58, "longest_run": "Our DFT code, BLYP relaxation (20 atoms, 20 k-points, 25 steps): 3.7 min on 4 vCPUs (Intel Xeon)", "notes_on_the_results": {"notes": ["Its relaxation moved far from the starting structure, so its bonding may differ from the real crystal's."]}}, {"method": "PBE", "program": "VASP 6.6.1", "values": {"volume": 26.63, "a": 12.222, "b": 3.872, "c": 11.252}, "minus_measured": {"volume": 2.25, "a": 0.908, "b": 0.035, "c": 0.018}, "volume_above_measured_percent": 9.2}, {"method": "PBE", "program": "our DFT code", "values": {"volume": 26.62, "a": 12.226, "b": 3.873, "c": 11.242}, "minus_measured": {"volume": 2.24, "a": 0.912, "b": 0.036, "c": 0.008}, "volume_above_measured_percent": 9.2, "vCPU_hours": 0.51, "longest_run": "Our DFT code, PBE relaxation (20 atoms, 20 k-points, 10 steps): 1.7 min on 4 vCPUs (Intel Xeon)"}, {"method": "PBEsol", "program": "our DFT code", "values": {"volume": 23.62, "a": 11.289, "b": 3.83, "c": 10.924}, "minus_measured": {"volume": -0.76, "a": -0.025, "b": -0.007, "c": -0.31}, "volume_above_measured_percent": -3.2, "vCPU_hours": 0.39, "longest_run": "Our DFT code, PBEsol relaxation (20 atoms, 20 k-points, 13 steps): 1.7 min on 4 vCPUs (Intel Xeon)"}, {"method": "PBEsol", "program": "VASP 6.6.1", "values": {"volume": 23.67, "a": 11.305, "b": 3.833, "c": 10.928}, "minus_measured": {"volume": -0.71, "a": -0.009, "b": -0.004, "c": -0.306}, "volume_above_measured_percent": -2.9}, {"method": "revPBE", "program": "our DFT code", "caution": "Some of these results are doubtful; see the notes after them.", "values": {"volume": 34.4, "a": 15.58, "b": 3.888, "c": 11.357}, "minus_measured": {"volume": 10.02, "a": 4.266, "b": 0.051, "c": 0.123}, "volume_above_measured_percent": 41.1, "vCPU_hours": 0.49, "longest_run": "Our DFT code, revPBE relaxation (20 atoms, 20 k-points, 25 steps): 3.6 min on 4 vCPUs (Intel Xeon)", "notes_on_the_results": {"notes": ["Its relaxation moved far from the starting structure, so its bonding may differ from the real crystal's."]}}, {"method": "RPBE", "program": "our DFT code", "caution": "Some of these results are doubtful; see the notes after them.", "values": {"volume": 33.96, "a": 15.189, "b": 3.894, "c": 11.482}, "minus_measured": {"volume": 9.58, "a": 3.875, "b": 0.057, "c": 0.248}, "volume_above_measured_percent": 39.3, "vCPU_hours": 0.62, "longest_run": "Our DFT code, RPBE relaxation (20 atoms, 20 k-points, 29 steps): 4.5 min on 4 vCPUs (Intel Xeon)", "notes_on_the_results": {"notes": ["Its relaxation moved far from the starting structure, so its bonding may differ from the real crystal's."]}}], "GGAs with dispersion forces": [{"method": "BEEF-vdW", "program": "VASP 6.6.1", "values": {"volume": 27.35, "a": 12.157, "b": 3.896, "c": 11.547}, "minus_measured": {"volume": 2.97, "a": 0.843, "b": 0.059, "c": 0.313}, "volume_above_measured_percent": 12.1}, {"method": "optB86b-vdW", "program": "VASP 6.6.1", "values": {"volume": 24.34, "a": 11.365, "b": 3.865, "c": 11.081}, "minus_measured": {"volume": -0.04, "a": 0.051, "b": 0.028, "c": -0.153}, "volume_above_measured_percent": -0.2}, {"method": "optB88-vdW", "program": "VASP 6.6.1", "values": {"volume": 25.12, "a": 11.513, "b": 3.893, "c": 11.209}, "minus_measured": {"volume": 0.74, "a": 0.199, "b": 0.056, "c": -0.025}, "volume_above_measured_percent": 3.0}, {"method": "PBE+D3", "program": "our DFT code", "values": {"volume": 23.48, "a": 11.161, "b": 3.845, "c": 10.944}, "minus_measured": {"volume": -0.9, "a": -0.153, "b": 0.008, "c": -0.29}, "volume_above_measured_percent": -3.7, "vCPU_hours": 0.62, "longest_run": "Our DFT code, PBE+D3 relaxation (20 atoms, 20 k-points, 13 steps): 2.2 min on 4 vCPUs (Intel Xeon)"}, {"method": "rev-vdW-DF2", "program": "VASP 6.6.1", "values": {"volume": 24.46, "a": 11.385, "b": 3.872, "c": 11.099}, "minus_measured": {"volume": 0.08, "a": 0.071, "b": 0.035, "c": -0.135}, "volume_above_measured_percent": 0.3}, {"method": "revPBE+D3", "program": "our DFT code", "values": {"volume": 22.55, "a": 10.905, "b": 3.825, "c": 10.813}, "minus_measured": {"volume": -1.83, "a": -0.409, "b": -0.012, "c": -0.421}, "volume_above_measured_percent": -7.5, "vCPU_hours": 0.32, "longest_run": "Our DFT code, revPBE+D3 relaxation (20 atoms, 20 k-points, 11 steps): 83 s on 4 vCPUs (Intel Xeon)"}, {"method": "rVV10", "program": "VASP 6.6.1", "values": {"volume": 25.48, "a": 11.5, "b": 3.928, "c": 11.28}, "minus_measured": {"volume": 1.1, "a": 0.186, "b": 0.091, "c": 0.046}, "volume_above_measured_percent": 4.5}, {"method": "vdW-DF-cx", "program": "VASP 6.6.1", "values": {"volume": 23.7, "a": 11.227, "b": 3.846, "c": 10.979}, "minus_measured": {"volume": -0.68, "a": -0.087, "b": 0.009, "c": -0.255}, "volume_above_measured_percent": -2.8}, {"method": "vdW-DF2", "program": "VASP 6.6.1", "values": {"volume": 28.69, "a": 12.108, "b": 4.009, "c": 11.822}, "minus_measured": {"volume": 4.31, "a": 0.794, "b": 0.172, "c": 0.588}, "volume_above_measured_percent": 17.7}, {"method": "vdW-DF3-opt2", "program": "VASP 6.6.1", "values": {"volume": 24.21, "a": 11.319, "b": 3.868, "c": 11.061}, "minus_measured": {"volume": -0.17, "a": 0.005, "b": 0.031, "c": -0.173}, "volume_above_measured_percent": -0.7}], "meta-GGAs": [{"method": "LAK", "program": "VASP 6.6.1", "values": {"volume": 27.86, "a": 11.987, "b": 3.892, "c": 11.942}, "minus_measured": {"volume": 3.48, "a": 0.673, "b": 0.055, "c": 0.708}, "volume_above_measured_percent": 14.2}, {"method": "MS2", "program": "VASP 6.6.1", "values": {"volume": 25.13, "a": 11.692, "b": 3.835, "c": 11.209}, "minus_measured": {"volume": 0.75, "a": 0.378, "b": -0.002, "c": -0.025}, "volume_above_measured_percent": 3.1}, {"method": "OFR2", "program": "VASP 6.6.1", "values": {"volume": 24.56, "a": 11.539, "b": 3.828, "c": 11.121}, "minus_measured": {"volume": 0.18, "a": 0.225, "b": -0.009, "c": -0.113}, "volume_above_measured_percent": 0.7}, {"method": "revTPSS", "program": "VASP 6.6.1", "values": {"volume": 24.91, "a": 11.589, "b": 3.835, "c": 11.209}, "minus_measured": {"volume": 0.53, "a": 0.275, "b": -0.002, "c": -0.025}, "volume_above_measured_percent": 2.1}, {"method": "r²SCAN", "program": "our DFT code", "values": {"volume": 26.0, "a": 11.858, "b": 3.845, "c": 11.404}, "minus_measured": {"volume": 1.62, "a": 0.544, "b": 0.008, "c": 0.17}, "volume_above_measured_percent": 6.6, "vCPU_hours": 1.2, "longest_run": "Our DFT code, r²SCAN relaxation (20 atoms, 20 k-points, 8 steps): 2.2 min on 16 vCPUs (Intel Xeon)"}, {"method": "r²SCAN", "program": "VASP 6.6.1", "values": {"volume": 25.98, "a": 11.849, "b": 3.847, "c": 11.402}, "minus_measured": {"volume": 1.6, "a": 0.535, "b": 0.01, "c": 0.168}, "volume_above_measured_percent": 6.6}, {"method": "r²SCAN", "program": "ABINIT 10.8.3", "values": {"volume": 25.99, "a": 11.849, "b": 3.847, "c": 11.403}, "minus_measured": {"volume": 1.61, "a": 0.535, "b": 0.01, "c": 0.169}, "volume_above_measured_percent": 6.6}, {"method": "r²SCAN+D3", "program": "our DFT code", "values": {"volume": 24.65, "a": 11.465, "b": 3.837, "c": 11.204}, "minus_measured": {"volume": 0.27, "a": 0.151, "b": 0.0, "c": -0.03}, "volume_above_measured_percent": 1.1, "vCPU_hours": 0.68, "longest_run": "Our DFT code, r²SCAN+D3 relaxation (20 atoms, 20 k-points, 11 steps): 54 s on 16 vCPUs (Intel Xeon)"}, {"method": "r²SCAN+D4", "program": "our DFT code", "values": {"volume": 24.93, "a": 11.543, "b": 3.84, "c": 11.248}, "minus_measured": {"volume": 0.55, "a": 0.229, "b": 0.003, "c": 0.014}, "volume_above_measured_percent": 2.2, "vCPU_hours": 1.1, "longest_run": "Our DFT code, r²SCAN+D4 relaxation (20 atoms, 20 k-points, 12 steps): 2.0 min on 16 vCPUs (Intel Xeon)"}, {"method": "r²SCAN+rVV10", "program": "our DFT code", "values": {"volume": 24.73, "a": 11.479, "b": 3.842, "c": 11.214}, "minus_measured": {"volume": 0.35, "a": 0.165, "b": 0.005, "c": -0.02}, "volume_above_measured_percent": 1.4, "vCPU_hours": 0.94, "longest_run": "Our DFT code, r²SCAN+rVV10 relaxation (20 atoms, 20 k-points, 13 steps): 99 s on 16 vCPUs (Intel Xeon)"}, {"method": "r²SCAN-L", "program": "VASP 6.6.1", "values": {"volume": 26.0, "a": 11.846, "b": 3.845, "c": 11.415}, "minus_measured": {"volume": 1.62, "a": 0.532, "b": 0.008, "c": 0.181}, "volume_above_measured_percent": 6.6}, {"method": "SCAN", "program": "VASP 6.6.1", "values": {"volume": 25.37, "a": 11.725, "b": 3.85, "c": 11.241}, "minus_measured": {"volume": 0.99, "a": 0.411, "b": 0.013, "c": 0.007}, "volume_above_measured_percent": 4.0}], "hybrid functionals": [{"method": "B3LYP", "program": "our DFT code", "caution": "Some of these results are doubtful; see the notes after them.", "values": {"volume": 30.76, "a": 13.285, "b": 3.888, "c": 11.911}, "minus_measured": {"volume": 6.38, "a": 1.971, "b": 0.051, "c": 0.677}, "volume_above_measured_percent": 26.2, "vCPU_hours": 12, "longest_run": "Our DFT code, B3LYP relaxation (20 atoms, 12 k-points, 9 steps): 28 min on 16 vCPUs (Intel Xeon)"}, {"method": "HSE06", "program": "our DFT code", "values": {"volume": 26.14, "a": 12.036, "b": 3.824, "c": 11.361}, "minus_measured": {"volume": 1.76, "a": 0.722, "b": -0.013, "c": 0.127}, "volume_above_measured_percent": 7.2, "vCPU_hours": 5.3, "longest_run": "Our DFT code, HSE06 relaxation (20 atoms, 12 k-points, 9 steps): 10 min on 16 vCPUs (Intel Xeon)"}, {"method": "HSE06", "program": "VASP 6.6.1", "values": {"volume": 26.35, "a": 12.105, "b": 3.823, "c": 11.388}, "minus_measured": {"volume": 1.97, "a": 0.791, "b": -0.014, "c": 0.154}, "volume_above_measured_percent": 8.1}, {"method": "HSE06+D3", "program": "our DFT code", "values": {"volume": 22.97, "a": 11.036, "b": 3.795, "c": 10.968}, "minus_measured": {"volume": -1.41, "a": -0.278, "b": -0.042, "c": -0.266}, "volume_above_measured_percent": -5.8, "vCPU_hours": 12, "longest_run": "Our DFT code, HSE06+D3 relaxation (20 atoms, 12 k-points, 9 steps): 28 min on 16 vCPUs (Intel Xeon)"}, {"method": "HSEsol", "program": "our DFT code", "values": {"volume": 24.2, "a": 11.452, "b": 3.801, "c": 11.118}, "minus_measured": {"volume": -0.18, "a": 0.138, "b": -0.036, "c": -0.116}, "volume_above_measured_percent": -0.8, "vCPU_hours": 5.4, "longest_run": "Our DFT code, HSEsol relaxation (20 atoms, 12 k-points, 9 steps): 12 min on 16 vCPUs (Intel Xeon)"}, {"method": "PBE0", "program": "our DFT code", "values": {"volume": 26.18, "a": 12.019, "b": 3.82, "c": 11.406}, "minus_measured": {"volume": 1.8, "a": 0.705, "b": -0.017, "c": 0.172}, "volume_above_measured_percent": 7.4, "vCPU_hours": 7.3, "longest_run": "Our DFT code, PBE0 relaxation (20 atoms, 12 k-points, 7 steps): 19 min on 16 vCPUs (Intel Xeon)"}, {"method": "r²SCAN0", "program": "our DFT code", "values": {"volume": 26.0, "a": 11.827, "b": 3.809, "c": 11.542}, "minus_measured": {"volume": 1.62, "a": 0.513, "b": -0.028, "c": 0.308}, "volume_above_measured_percent": 6.6, "vCPU_hours": 6.0, "longest_run": "Our DFT code, r²SCAN0 relaxation (20 atoms, 12 k-points, 9 steps): 16 min on 16 vCPUs (Intel Xeon)"}, {"method": "r²SCANh", "program": "our DFT code", "values": {"volume": 25.91, "a": 11.82, "b": 3.828, "c": 11.452}, "minus_measured": {"volume": 1.53, "a": 0.506, "b": -0.009, "c": 0.218}, "volume_above_measured_percent": 6.2, "vCPU_hours": 6.3, "longest_run": "Our DFT code, r²SCANh relaxation (20 atoms, 12 k-points, 7 steps): 17 min on 16 vCPUs (Intel Xeon)"}]}, "without_a_value": [{"methods": ["AFQMC on the volume"], "why": "Our set-up doesn't run it: Its primitive cell has 112 electrons to be walked, so only one primitive cell fits within the 168 for which a run is given memory here. That leaves a repeat of at most 3.84 Å along one axis, where AFQMC needs 4.45 Å here, or 1.5 times the cube root of the volume per atom."}], "notes_on_the_results": {"notes_on_several_methods": [{"methods": ["BLYP", "revPBE", "RPBE", "B3LYP"], "note": "Its layers, chains or molecules are all but unbound in this functional, so its volume probably depends on where the relaxation stopped."}]}}